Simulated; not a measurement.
{"formula": "ZrTe3O8", "space_group": "Ia-3", "property": "cell", "units": {"volume": "Å³ per atom", "a": "Å"}, "notes": ["The measured volume is a single paper's, mostly at room temperature, and other papers' can differ from it by 1 or 2%.", "A calculated cell leaves out zero-point and thermal expansion, unless its method names them.", "The starting structure is a measured one from the Crystallography Open Database, with 48 atoms in the primitive cell.", "A method without structure_from relaxed the crystal itself. Its time sums all of its runs on this crystal, with any search of magnetic orders. A method with structure_from starts from that ground state, whose runs its time leaves out, and so does one with relaxed_again_from, which then relaxes the crystal by its own method. Runs on elements and free atoms, which many crystals share, are mostly left out too. Machines differ, so like runs' times can differ severalfold. K-points are counted before symmetry."], "measured": [{"quantity": "volume", "value": 15.06, "conditions": "at an unlisted temperature", "source": "Zeitschrift für Kristallographie - New Crystal Structures 218, 293, 2003; COD 8100418"}, {"quantity": "a", "value": 11.308, "conditions": "at an unlisted temperature", "source": "Zeitschrift für Kristallographie - New Crystal Structures 218, 293, 2003; COD 8100418"}], "calculated": {"the local density approximation": [{"method": "LDA", "program": "dft", "values": {"volume": 13.91, "a": 11.012}, "minus_measured": {"volume": -1.15, "a": -0.296}, "volume_above_measured_percent": -7.6, "vCPU_hours": 0.19, "longest_run": "LDA single point (48 atoms, 3×3×3 k-mesh, spin-polarised): 23 s on 4 vCPUs (AMD EPYC)"}], "GGAs": [{"method": "BLYP", "program": "dft", "values": {"volume": 17.37, "a": 11.859}, "minus_measured": {"volume": 2.31, "a": 0.551}, "volume_above_measured_percent": 15.3, "vCPU_hours": 0.19, "longest_run": "BLYP single point (48 atoms, 3×3×3 k-mesh, spin-polarised): 25 s on 4 vCPUs (AMD EPYC)"}, {"method": "PBE", "program": "dft", "values": {"volume": 16.34, "a": 11.619}, "minus_measured": {"volume": 1.28, "a": 0.311}, "volume_above_measured_percent": 8.5, "vCPU_hours": 0.17, "longest_run": "PBE single point (48 atoms, 3×3×3 k-mesh, spin-polarised): 25 s on 4 vCPUs (AMD EPYC)"}, {"method": "PBEsol", "program": "dft", "values": {"volume": 14.91, "a": 11.269}, "minus_measured": {"volume": -0.15, "a": -0.039}, "volume_above_measured_percent": -1.0, "vCPU_hours": 0.23, "longest_run": "PBEsol single point (48 atoms, 3×3×3 k-mesh, spin-polarised): 23 s on 4 vCPUs (AMD EPYC)"}, {"method": "revPBE", "program": "dft", "values": {"volume": 17.43, "a": 11.872}, "minus_measured": {"volume": 2.37, "a": 0.564}, "volume_above_measured_percent": 15.7, "vCPU_hours": 0.21, "longest_run": "revPBE single point (48 atoms, 3×3×3 k-mesh, spin-polarised): 25 s on 4 vCPUs (AMD EPYC)"}, {"method": "RPBE", "program": "dft", "values": {"volume": 17.69, "a": 11.931}, "minus_measured": {"volume": 2.63, "a": 0.623}, "volume_above_measured_percent": 17.5, "vCPU_hours": 0.23, "longest_run": "RPBE single point (48 atoms, 3×3×3 k-mesh, spin-polarised): 25 s on 4 vCPUs (AMD EPYC)"}], "GGAs with dispersion forces": [{"method": "PBE+D3", "program": "dft", "values": {"volume": 14.92, "a": 11.271}, "minus_measured": {"volume": -0.14, "a": -0.037}, "volume_above_measured_percent": -1.0, "vCPU_hours": 0.18, "longest_run": "PBE+D3 single point (48 atoms, 3×3×3 k-mesh, spin-polarised): 25 s on 4 vCPUs (AMD EPYC)"}, {"method": "revPBE+D3", "program": "dft", "values": {"volume": 14.7, "a": 11.216}, "minus_measured": {"volume": -0.36, "a": -0.092}, "volume_above_measured_percent": -2.4, "vCPU_hours": 0.2, "longest_run": "revPBE+D3 single point (48 atoms, 3×3×3 k-mesh, spin-polarised): 26 s on 4 vCPUs (AMD EPYC)"}], "meta-GGAs": [{"method": "r²SCAN", "program": "dft", "values": {"volume": 15.4, "a": 11.391}, "minus_measured": {"volume": 0.34, "a": 0.083}, "volume_above_measured_percent": 2.2, "vCPU_hours": 0.3, "longest_run": "r²SCAN single point (48 atoms, 3×3×3 k-mesh, spin-polarised): 21 s on 16 vCPUs (Intel Xeon)"}, {"method": "r²SCAN+D3", "program": "dft", "values": {"volume": 14.91, "a": 11.269}, "minus_measured": {"volume": -0.15, "a": -0.039}, "volume_above_measured_percent": -1.0, "vCPU_hours": 0.32, "longest_run": "r²SCAN+D3 single point with band energies (48 atoms, 3×3×3 k-mesh, bands at 25 k-points): 24 s on 16 vCPUs (Intel Xeon)"}, {"method": "r²SCAN+D4", "program": "dft", "values": {"volume": 14.97, "a": 11.286}, "minus_measured": {"volume": -0.09, "a": -0.022}, "volume_above_measured_percent": -0.6, "vCPU_hours": 0.31, "longest_run": "r²SCAN+D4 single point with band energies (48 atoms, 3×3×3 k-mesh, bands at 25 k-points): 24 s on 16 vCPUs (AMD EPYC)"}, {"method": "r²SCAN+rVV10", "program": "dft", "values": {"volume": 14.79, "a": 11.238}, "minus_measured": {"volume": -0.27, "a": -0.07}, "volume_above_measured_percent": -1.8, "vCPU_hours": 0.37, "longest_run": "r²SCAN+rVV10 single point with band energies (48 atoms, 3×3×3 k-mesh, bands at 25 k-points): 24 s on 16 vCPUs (AMD EPYC)"}], "hybrid functionals": [{"method": "B3LYP", "program": "dft", "values": {"volume": 16.52, "a": 11.662}, "minus_measured": {"volume": 1.46, "a": 0.354}, "volume_above_measured_percent": 9.7, "vCPU_hours": 0.97, "longest_run": "B3LYP relaxation (48 atoms, 2×2×2 k-mesh, 7 steps): 1.9 min on 16 vCPUs (Intel Xeon)"}, {"method": "HSE06", "program": "dft", "values": {"volume": 15.72, "a": 11.469}, "minus_measured": {"volume": 0.66, "a": 0.161}, "volume_above_measured_percent": 4.3, "vCPU_hours": 0.83, "longest_run": "HSE06 relaxation (48 atoms, 2×2×2 k-mesh, 6 steps): 80 s on 16 vCPUs (Intel Xeon)"}, {"method": "HSE06+D3", "program": "dft", "values": {"volume": 14.49, "a": 11.163}, "minus_measured": {"volume": -0.57, "a": -0.145}, "volume_above_measured_percent": -3.8, "vCPU_hours": 0.69, "longest_run": "HSE06+D3 relaxation (48 atoms, 2×2×2 k-mesh, 5 steps): 51 s on 16 vCPUs (AMD EPYC)"}, {"method": "HSEsol", "program": "dft", "values": {"volume": 14.86, "a": 11.257}, "minus_measured": {"volume": -0.2, "a": -0.051}, "volume_above_measured_percent": -1.3, "vCPU_hours": 3.6, "longest_run": "HSEsol relaxation (48 atoms, 2×2×2 k-mesh, 6 steps): 9.8 min on 16 vCPUs (Intel Xeon)"}, {"method": "PBE0", "program": "dft", "values": {"volume": 15.67, "a": 11.457}, "minus_measured": {"volume": 0.61, "a": 0.149}, "volume_above_measured_percent": 4.0, "vCPU_hours": 0.8, "longest_run": "PBE0 relaxation (48 atoms, 2×2×2 k-mesh, 6 steps): 69 s on 16 vCPUs (AMD EPYC)"}, {"method": "r²SCAN0", "program": "dft", "values": {"volume": 15.22, "a": 11.347}, "minus_measured": {"volume": 0.16, "a": 0.039}, "volume_above_measured_percent": 1.0, "vCPU_hours": 0.88, "longest_run": "r²SCAN0 relaxation (48 atoms, 2×2×2 k-mesh, 5 steps): 92 s on 16 vCPUs (Intel Xeon)"}, {"method": "r²SCANh", "program": "dft", "values": {"volume": 15.33, "a": 11.374}, "minus_measured": {"volume": 0.27, "a": 0.066}, "volume_above_measured_percent": 1.8, "vCPU_hours": 0.73, "longest_run": "r²SCANh relaxation (48 atoms, 2×2×2 k-mesh, 5 steps): 60 s on 16 vCPUs (AMD EPYC)"}]}}